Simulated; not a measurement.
{"formula": "LaRu4Sb12", "space_group": "Im-3", "property": "sound and Debye temperature", "units": {"Debye temperature": "K"}, "notes": ["The starting structure is a calculated one from the Materials Project, with 17 atoms in the primitive cell.", "A method without structure_from relaxed the crystal itself. Its time sums all of its runs on this crystal, with any search of magnetic orders. A method with structure_from starts from that ground state, whose runs its time leaves out, and so does one with relaxed_again_from, which then relaxes the crystal by its own method. Runs on elements and free atoms, which many crystals share, are mostly left out too. Machines differ, so like runs' times can differ severalfold. K-points are counted before symmetry."], "notes_on_several_methods": [{"methods": ["B3LYP, from the polycrystal's moduli", "PBE0, from the polycrystal's moduli", "r²SCAN0, from the polycrystal's moduli", "r²SCANh, from the polycrystal's moduli"], "note": "With unscreened exchange a metal's shear constants may be further off."}, {"methods": "all", "note": "Those differ slightly, which adds to the error of any difference between the runs, and can by itself fail a check."}], "measured": [{"quantity": "Debye temperature", "value": 275, "conditions": "from the heat capacity's T³ term, on a single crystal", "source": "Matsuhira et al., Journal of the Physical Society of Japan, 2009"}], "calculated": {"hybrid functionals": [{"method": "B3LYP, from the polycrystal's moduli", "program": "dft", "structure_from": "B3LYP", "calculation": "small strains in a hybrid", "notes": ["The DFT code strained the relaxed crystal in B3LYP. Its stresses are corrected for a coarse k-mesh by runs of r²SCAN."], "values": {"Debye temperature": 289}, "minus_measured": {"Debye temperature": 14}, "vCPU_hours": 7.1, "longest_run": "B3LYP relaxation in a fixed cell for the elastic constants (17 atoms, 2×2×2 k-mesh, 4 steps): 5.7 min on 16 vCPUs (Intel Xeon)", "notes_on_the_results": {"notes": ["With 27 k-points on the coarse mesh in place of 8, the bulk and shear moduli are 92.8 and 49.8 GPa, and single strains' stiffnesses move by up to 4%."]}}, {"method": "HSE06+D3, from the polycrystal's moduli", "program": "dft", "structure_from": "HSE06+D3", "calculation": "small strains in HSE06", "qualified_as": {"Debye temperature": "perhaps far from converged in the k-mesh"}, "notes": ["The DFT code strained the relaxed crystal in HSE06+D3. Its stresses are corrected for a coarse k-mesh by runs of r²SCAN+rVV10.", "A hybrid's shear constants of a metal may be far from converged on this k-mesh, and any instability may be the mesh's. In one test in PBE0, C₁₁ − C₁₂ ran from −29 to +86 GPa over five meshes."], "caution": "Some of these results are doubtful; see the notes after them.", "values": {"Debye temperature": 316}, "vCPU_hours": 7.0, "longest_run": "HSE06+D3 relaxation in a fixed cell for the elastic constants (17 atoms, 3×3×3 k-mesh, 4 steps): 8.6 min on 16 vCPUs (Intel Xeon)", "notes_on_the_results": {"notes": ["r²SCAN has next to no gap there, so that correction is rough."]}}, {"method": "HSE06, from the polycrystal's moduli", "program": "dft", "structure_from": "HSE06", "calculation": "small strains in HSE06", "notes": ["The DFT code strained the relaxed crystal in HSE06. Its stresses are corrected for a coarse k-mesh by runs of r²SCAN."], "values": {"Debye temperature": 307}, "minus_measured": {"Debye temperature": 32}, "vCPU_hours": 5.5, "longest_run": "HSE06 relaxation in a fixed cell for the elastic constants (17 atoms, 2×2×2 k-mesh, 3 steps): 4.9 min on 16 vCPUs (AMD EPYC)", "notes_on_the_results": {"notes": ["With 27 k-points on the coarse mesh in place of 8, the bulk and shear moduli are 111 and 58.3 GPa, and single strains' stiffnesses move by up to 2%."]}}, {"method": "HSEsol, from the polycrystal's moduli", "program": "dft", "structure_from": "HSEsol", "calculation": "small strains in a hybrid", "qualified_as": {"Debye temperature": "perhaps far from converged in the k-mesh"}, "notes": ["The DFT code strained the relaxed crystal in HSEsol. Its stresses are corrected for a coarse k-mesh by runs of r²SCAN.", "A hybrid's shear constants of a metal may be far from converged on this k-mesh, and any instability may be the mesh's. In one test in PBE0, C₁₁ − C₁₂ ran from −29 to +86 GPa over five meshes."], "caution": "Some of these results are doubtful; see the notes after them.", "values": {"Debye temperature": 313}, "vCPU_hours": 6.0, "longest_run": "HSEsol relaxation in a fixed cell for the elastic constants (17 atoms, 3×3×3 k-mesh, 3 steps): 7.9 min on 16 vCPUs (Intel Xeon)", "notes_on_the_results": {"notes": ["r²SCAN has next to no gap there, so that correction is rough."]}}, {"method": "PBE0, from the polycrystal's moduli", "program": "dft", "structure_from": "PBE0", "calculation": "small strains in a hybrid", "notes": ["The DFT code strained the relaxed crystal in PBE0. Its stresses are corrected for a coarse k-mesh by runs of r²SCAN."], "values": {"Debye temperature": 301}, "minus_measured": {"Debye temperature": 26}, "vCPU_hours": 6.2, "longest_run": "PBE0 relaxation in a fixed cell for the elastic constants (17 atoms, 2×2×2 k-mesh, 5 steps): 5.7 min on 16 vCPUs (AMD EPYC)", "notes_on_the_results": {"notes": ["With 27 k-points on the coarse mesh in place of 8, the bulk and shear moduli are 113 and 56.2 GPa, and single strains' stiffnesses move by up to 5%."]}}, {"method": "r²SCAN0, from the polycrystal's moduli", "program": "dft", "structure_from": "r²SCAN0", "calculation": "small strains in a hybrid", "notes": ["The DFT code strained the relaxed crystal in r²SCAN0. Its stresses are corrected for a coarse k-mesh by runs of r²SCAN."], "values": {"Debye temperature": 313}, "minus_measured": {"Debye temperature": 38}, "vCPU_hours": 7.2, "longest_run": "r²SCAN0 relaxation in a fixed cell for the elastic constants (17 atoms, 2×2×2 k-mesh, 5 steps): 6.5 min on 16 vCPUs (Intel Xeon)", "notes_on_the_results": {"notes": ["With 27 k-points on the coarse mesh in place of 8, the bulk and shear moduli are 118 and 60.6 GPa, and single strains' stiffnesses move by up to 4%."]}}, {"method": "r²SCANh, from the polycrystal's moduli", "program": "dft", "structure_from": "r²SCANh", "calculation": "small strains in a hybrid", "notes": ["The DFT code strained the relaxed crystal in r²SCANh. Its stresses are corrected for a coarse k-mesh by runs of r²SCAN."], "values": {"Debye temperature": 310}, "minus_measured": {"Debye temperature": 35}, "vCPU_hours": 7.2, "longest_run": "r²SCANh single point for the elastic constants (17 atoms, 3×3×3 k-mesh): 7.8 min on 16 vCPUs (Intel Xeon)", "notes_on_the_results": {"notes": ["With 27 k-points on the coarse mesh in place of 8, the bulk and shear moduli are 109 and 58.4 GPa, and single strains' stiffnesses move by up to 3%."]}}]}}